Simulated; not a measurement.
{"formula": "HgCr2S4", "space_group": "Fd-3m", "property": "permittivity and refractive index", "units": {}, "notes": ["The starting structure is a calculated one from the Materials Project, with 14 atoms in the primitive cell.", "The ground states with a U are in PBE+U (U = 2.8 eV on Cr).", "Each ground state has the lowest of a few collinear magnetic orders, which needn't be the real crystal's.", "A method without structure_from relaxed the crystal itself. Its time sums all of its runs on this crystal, with any search of magnetic orders. A method with structure_from starts from that ground state, whose runs its time leaves out, and so does one with relaxed_again_from, which then relaxes the crystal by its own method. Runs on elements and free atoms, which many crystals share, are mostly left out too. Machines differ, so like runs' times can differ severalfold. K-points are counted before symmetry."], "measured": [{"quantity": "electronic permittivity", "value": 7, "conditions": "roughly, at room temperature, by far-infrared reflectivity, on a polycrystal", "source": "Rudolf et al., arXiv:0707.3776, 2007"}], "calculated": {"the local density approximation": [{"method": "LDA", "program": "dft", "structure_from": "LDA", "calculation": "the dielectric response", "magnetic_order_of_its_ground_state": "antiferromagnetic", "caution": "Some of these results are doubtful; see the notes after them.", "values": {"electronic permittivity": 16.4}, "minus_measured": {"electronic permittivity": 9.4}, "vCPU_hours": 40, "longest_run": "LDA DFPT permittivity and Born charges with their ground state (28 atoms, 294 k-points, spin-polarised): 46 min on 32 vCPUs (AMD EPYC)", "notes_on_the_results": {"notes": ["The k-mesh may be coarse for the vibrations. It wasn't refined further, since a small error in their forces would change the static permittivity by under 4%.", "In LDA, whose gaps are usually too narrow, the least direct gap is only 0.41 eV, so the index and the figures that follow from it may be too large."]}}], "functionals with a Hubbard U": [{"method": "PBE+U", "program": "dft", "structure_from": "PBE+U", "calculation": "the dielectric response", "magnetic_order_of_its_ground_state": "ferromagnetic", "caution": "Some of these results are doubtful; see the notes after them.", "values": {"electronic permittivity": 10.9}, "minus_measured": {"electronic permittivity": 3.9}, "vCPU_hours": 0.92, "longest_run": "PBE+U DFPT Γ-point phonons, permittivity and Born charges with their ground state (14 atoms, 5×5×5 k-mesh, 10×10×10 k-mesh for the field's response in a reduced basis, spin-polarised): 3.5 min on 16 vCPUs (AMD EPYC)", "notes_on_the_results": {"notes": ["The k-mesh may be coarse for the vibrations. It wasn't refined further, since a small error in their forces would change the static permittivity by under 4%.", "In PBE+U, whose gaps are usually too narrow, the least direct gap is only 0.63 eV, so the index and the figures that follow from it may be too large."]}}], "hybrid functionals": [{"method": "HSE06", "program": "dft", "structure_from": "HSE06", "calculation": "the dielectric response", "magnetic_order_of_its_ground_state": "ferromagnetic", "values": {"electronic permittivity": 8.37}, "minus_measured": {"electronic permittivity": 1.37}, "vCPU_hours": 8.2, "longest_run": "HSE06 DFPT permittivity and Born charges with their ground state (14 atoms, 3×3×3 k-mesh, 6×6×6 k-mesh for the field's response in a reduced basis, 2×2×2 k-mesh for the exact exchange in that response, spin-polarised): 7.4 min on 32 vCPUs (AMD EPYC)"}, {"method": "HSE06+D3", "program": "dft", "structure_from": "HSE06+D3", "calculation": "the dielectric response", "magnetic_order_of_its_ground_state": "ferromagnetic", "caution": "Some of these results are doubtful; see the notes after them.", "values": {"electronic permittivity": 8.36}, "minus_measured": {"electronic permittivity": 1.36}, "vCPU_hours": 6.8, "longest_run": "HSE06 DFPT permittivity and Born charges with their ground state (14 atoms, 3×3×3 k-mesh, 6×6×6 k-mesh for the field's response in a reduced basis, 2×2×2 k-mesh for the exact exchange in that response, spin-polarised): 8.9 min on 32 vCPUs (AMD EPYC)", "notes_on_the_results": {"notes": ["D3's coefficients change steeply with this crystal's size, which may have given it a false cell, energy, modulus or magnetic order."]}}, {"method": "HSE06, on the structure from r²SCAN", "program": "dft", "structure_from": "r²SCAN", "calculation": "the dielectric response", "magnetic_order_of_its_ground_state": "ferromagnetic", "values": {"electronic permittivity": 8.37}, "minus_measured": {"electronic permittivity": 1.37}, "vCPU_hours": 4.0, "longest_run": "HSE06 DFPT permittivity and Born charges with their ground state (14 atoms, 3×3×3 k-mesh, 6×6×6 k-mesh for the field's response in a reduced basis, 2×2×2 k-mesh for the exact exchange in that response, spin-polarised): 7.2 min on 32 vCPUs (AMD EPYC)"}, {"method": "HSE06, on the structure from r²SCAN+D3", "program": "dft", "structure_from": "r²SCAN+D3", "calculation": "the dielectric response", "magnetic_order_of_its_ground_state": "ferromagnetic", "caution": "Some of these results are doubtful; see the notes after them.", "values": {"electronic permittivity": 8.37}, "minus_measured": {"electronic permittivity": 1.37}, "vCPU_hours": 3.2, "longest_run": "HSE06 DFPT permittivity and Born charges with their ground state (14 atoms, 3×3×3 k-mesh, 6×6×6 k-mesh for the field's response in a reduced basis, 2×2×2 k-mesh for the exact exchange in that response, spin-polarised): 5.9 min on 32 vCPUs (AMD EPYC)", "notes_on_the_results": {"notes": ["D3's coefficients change steeply with this crystal's size, which may have given it a false cell, energy, modulus or magnetic order."]}}, {"method": "HSE06, on the structure from r²SCAN+D4", "program": "dft", "structure_from": "r²SCAN+D4", "calculation": "the dielectric response", "magnetic_order_of_its_ground_state": "ferromagnetic", "values": {"electronic permittivity": 8.37}, "minus_measured": {"electronic permittivity": 1.37}, "vCPU_hours": 4.4, "longest_run": "HSE06 DFPT permittivity and Born charges with their ground state (14 atoms, 3×3×3 k-mesh, 6×6×6 k-mesh for the field's response in a reduced basis, 2×2×2 k-mesh for the exact exchange in that response, spin-polarised): 8.0 min on 32 vCPUs (AMD EPYC)"}, {"method": "HSE06, on the structure from r²SCAN+rVV10", "program": "dft", "structure_from": "r²SCAN+rVV10", "calculation": "the dielectric response", "magnetic_order_of_its_ground_state": "ferromagnetic", "values": {"electronic permittivity": 8.36}, "minus_measured": {"electronic permittivity": 1.36}, "vCPU_hours": 3.9, "longest_run": "HSE06 DFPT permittivity and Born charges with their ground state (14 atoms, 3×3×3 k-mesh, 6×6×6 k-mesh for the field's response in a reduced basis, 2×2×2 k-mesh for the exact exchange in that response, spin-polarised): 7.2 min on 32 vCPUs (AMD EPYC)"}, {"method": "HSEsol", "program": "dft", "structure_from": "HSEsol", "calculation": "the dielectric response", "magnetic_order_of_its_ground_state": "ferromagnetic", "values": {"electronic permittivity": 8.62}, "minus_measured": {"electronic permittivity": 1.62}, "vCPU_hours": 5.5, "longest_run": "HSEsol DFPT permittivity and Born charges with their ground state (14 atoms, 3×3×3 k-mesh, 6×6×6 k-mesh for the field's response in a reduced basis, 2×2×2 k-mesh for the exact exchange in that response, spin-polarised): 6.1 min on 32 vCPUs (AMD EPYC)"}, {"method": "r²SCAN with independent particles and HSE06's gap", "program": "dft", "structure_from": "r²SCAN", "calculation": "an absorption spectrum", "magnetic_order_of_its_ground_state": "ferromagnetic", "values": {"electronic permittivity": 8.68}, "minus_measured": {"electronic permittivity": 1.68}, "vCPU_hours": 0.83, "longest_run": "r²SCAN single point with independent-particle optics (14 atoms, 6×6×6 k-mesh, 74 empty bands, spin-polarised): 9.2 min on 4 vCPUs (Intel Xeon)"}]}, "without_a_value": [{"methods": ["the dielectric response, on PBE0", "the dielectric response, on B3LYP"], "why": "It ran, and gave no value of this that we count. Its report says: This tool's values are printed only as calculated, and are too unsure to count as results. The response to a field didn't converge with the k-points of our usual mesh, nor with those of a finer one."}, {"methods": ["the dielectric response, on r²SCANh"], "why": "It ran, and gave no value of this that we count. Its report says: A magnet's response isn't set up here in r²SCANh."}, {"methods": ["the dielectric response, on r²SCAN0"], "why": "It ran, and gave no value of this that we count. Its report says: A magnet's response isn't set up here in r²SCAN0."}, {"methods": ["the dielectric response, on PBEsol"], "why": "Our set-up doesn't run it: A permittivity needs an insulator, and this crystal has no gap, or almost none. That goes by its ground state in PBEsol, and not by the real crystal."}, {"methods": ["the dielectric response, on RPBE"], "why": "Our set-up doesn't run it: A permittivity needs an insulator, and this crystal has no gap, or almost none. That goes by its ground state in RPBE, and not by the real crystal."}, {"methods": ["the dielectric response, on revPBE"], "why": "Our set-up doesn't run it: A permittivity needs an insulator, and this crystal has no gap, or almost none. That goes by its ground state in revPBE, and not by the real crystal."}, {"methods": ["the dielectric response, on BLYP"], "why": "Our set-up doesn't run it: A permittivity needs an insulator, and this crystal has no gap, or almost none. That goes by its ground state in BLYP, and not by the real crystal."}, {"methods": ["the dielectric response, on revPBE+D3"], "why": "Our set-up doesn't run it: A permittivity needs an insulator, and this crystal has no gap, or almost none. That goes by its ground state in revPBE+D3, and not by the real crystal."}, {"methods": ["the dielectric response, on PBE"], "why": "Our set-up doesn't run it: A permittivity needs an insulator, and this crystal has no gap, or almost none. That goes by its ground state in PBE, and not by the real crystal."}, {"methods": ["the dielectric response, on PBE+D3"], "why": "Our set-up doesn't run it: A permittivity needs an insulator, and this crystal has no gap, or almost none. That goes by its ground state in PBE+D3, and not by the real crystal."}]}